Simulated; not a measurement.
{"formula": "Bi12SiO20", "space_group": "I23", "property": "permittivity and refractive index", "units": {}, "notes": ["The starting structure is a measured one from the Crystallography Open Database, with 33 atoms in the primitive cell.", "A method without structure_from relaxed the crystal itself. Its time sums all of its runs on this crystal, with any search of magnetic orders. A method with structure_from starts from that ground state, whose runs its time leaves out, and so does one with relaxed_again_from, which then relaxes the crystal by its own method. Runs on elements and free atoms, which many crystals share, are mostly left out too. Machines differ, so like runs' times can differ severalfold. K-points are counted before symmetry."], "measured": [{"quantity": "electronic permittivity", "value": 5.7, "conditions": "from the refractive index", "source": "quoted by Biaggio et al., Physical Review Letters, 1997"}], "calculated": {"hybrid functionals": [{"method": "r²SCAN with independent particles and HSE06's gap", "program": "dft", "structure_from": "r²SCAN", "calculation": "an absorption spectrum", "values": {"electronic permittivity": 5.36}, "minus_measured": {"electronic permittivity": -0.34}, "vCPU_hours": 1.7, "longest_run": "r²SCAN single point with independent-particle optics (33 atoms, 32 k-points, 107 empty bands): 15 min on 4 vCPUs (Intel Xeon)"}]}}